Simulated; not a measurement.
{"formula": "Mn3Si", "space_group": "Fm-3m", "property": "cell", "units": {"volume": "Å³ per atom", "a": "Å"}, "notes": ["The measured volume is a single paper's, mostly at room temperature, and other papers' can differ from it by 1 or 2%.", "A calculated cell leaves out zero-point and thermal expansion, unless its method names them.", "The starting structure is a measured one from the Crystallography Open Database, with 4 atoms in the primitive cell.", "Each ground state has the lowest of a few collinear magnetic orders, which needn't be the real crystal's.", "A method without structure_from relaxed the crystal itself. Its time sums all of its runs on this crystal, with any search of magnetic orders. A method with structure_from starts from that ground state, whose runs its time leaves out, and so does one with relaxed_again_from, which then relaxes the crystal by its own method. Runs on elements and free atoms, which many crystals share, are mostly left out too. Machines differ, so like runs' times can differ severalfold. K-points are counted before symmetry."], "measured": [{"quantity": "volume", "value": 11.71, "conditions": "at an unlisted temperature", "source": "Acta Chemica Scandinavica, 1960; COD 9015794"}, {"quantity": "a", "value": 5.722, "conditions": "at an unlisted temperature", "source": "Acta Chemica Scandinavica, 1960; COD 9015794"}], "calculated": {"learned potentials": [{"method": "MACE-MPA-0 (a learned potential that was trained on PBE), at its own relaxed structure and not DFT's", "program": "UPET 0.3.1; MACE 0.3.16; ASE 3.30", "calculation": "a look by learned potentials", "values": {"volume": 10.88}, "minus_measured": {"volume": -0.83}, "vCPU_hours": 0.15, "longest_run": "The learned potentials MACE-MPA-0, PET-MAD, PET-OMat and PET-OMATPES, relaxation in each (29 atoms): 27 s on 4 vCPUs (Intel Xeon)", "time_is_shared_with": ["PET-OMATPES", "PET-OMat"]}, {"method": "PET-OMat (a learned potential that was trained on PBE), at its own relaxed structure and not DFT's", "program": "UPET 0.3.1; MACE 0.3.16; ASE 3.30", "calculation": "a look by learned potentials", "values": {"volume": 11.09}, "minus_measured": {"volume": -0.62}, "vCPU_hours": 0.15, "longest_run": "The learned potentials MACE-MPA-0, PET-MAD, PET-OMat and PET-OMATPES, relaxation in each (29 atoms): 27 s on 4 vCPUs (Intel Xeon)", "time_is_shared_with": ["PET-OMATPES", "MACE-MPA-0"]}, {"method": "PET-OMATPES (a learned potential that was trained on r²SCAN), at its own relaxed structure and not DFT's", "program": "UPET 0.3.1; MACE 0.3.16; ASE 3.30", "calculation": "a look by learned potentials", "values": {"volume": 11.24}, "minus_measured": {"volume": -0.47}, "vCPU_hours": 0.15, "longest_run": "The learned potentials MACE-MPA-0, PET-MAD, PET-OMat and PET-OMATPES, relaxation in each (29 atoms): 27 s on 4 vCPUs (Intel Xeon)", "time_is_shared_with": ["PET-OMat", "MACE-MPA-0"]}], "the local density approximation": [{"method": "LDA", "program": "our DFT code", "values": {"volume": 10.36, "a": 5.492}, "minus_measured": {"volume": -1.35, "a": -0.23}, "volume_above_measured_percent": -11.6, "magnetic_order": "antiferromagnetic", "vCPU_hours": 0.34, "longest_run": "Our DFT code, LDA single point (8 atoms, 432 k-points, spin-polarised, light settings): 23 s on 4 vCPUs (Intel Xeon)"}], "GGAs": [{"method": "AM05", "program": "VASP 6.6.1", "values": {"volume": 10.63, "a": 5.54}, "minus_measured": {"volume": -1.08, "a": -0.182}, "volume_above_measured_percent": -9.2, "magnetic_order": "antiferromagnetic"}, {"method": "BLYP", "program": "our DFT code", "values": {"volume": 11.69, "a": 5.719}, "minus_measured": {"volume": -0.02, "a": -0.003}, "volume_above_measured_percent": -0.2, "magnetic_order": "ferrimagnetic", "vCPU_hours": 0.6, "longest_run": "Our DFT code, BLYP single point (8 atoms, 432 k-points, spin-polarised, light settings): 55 s on 4 vCPUs (AMD EPYC)"}, {"method": "PBE", "program": "VASP 6.6.1", "values": {"volume": 11.24, "a": 5.644}, "minus_measured": {"volume": -0.47, "a": -0.078}, "volume_above_measured_percent": -4.0, "magnetic_order": "ferrimagnetic, undecided"}, {"method": "PBE", "program": "our DFT code", "values": {"volume": 11.23, "a": 5.642}, "minus_measured": {"volume": -0.48, "a": -0.08}, "volume_above_measured_percent": -4.1, "magnetic_order": "ferrimagnetic, undecided", "vCPU_hours": 0.62, "longest_run": "Our DFT code, PBE single point (8 atoms, 432 k-points, spin-polarised, light settings): 40 s on 4 vCPUs (AMD EPYC)"}, {"method": "PBEsol", "program": "our DFT code", "values": {"volume": 10.68, "a": 5.549}, "minus_measured": {"volume": -1.03, "a": -0.173}, "volume_above_measured_percent": -8.8, "magnetic_order": "antiferromagnetic", "vCPU_hours": 0.36, "longest_run": "Our DFT code, PBEsol single point (4 atoms, 864 k-points, spin-polarised, light settings): 49 s on 4 vCPUs (Intel Xeon)"}, {"method": "PBEsol", "program": "VASP 6.6.1", "values": {"volume": 10.69, "a": 5.551}, "minus_measured": {"volume": -1.02, "a": -0.171}, "volume_above_measured_percent": -8.7, "magnetic_order": "antiferromagnetic"}, {"method": "revPBE", "program": "our DFT code", "values": {"volume": 11.44, "a": 5.677}, "minus_measured": {"volume": -0.27, "a": -0.045}, "volume_above_measured_percent": -2.3, "magnetic_order": "ferrimagnetic", "vCPU_hours": 0.86, "longest_run": "Our DFT code, revPBE single point (16 atoms, 1,728 k-points, spin-polarised): 41 s on 16 vCPUs (AMD EPYC)"}, {"method": "RPBE", "program": "our DFT code", "values": {"volume": 11.52, "a": 5.691}, "minus_measured": {"volume": -0.19, "a": -0.031}, "volume_above_measured_percent": -1.6, "magnetic_order": "ferrimagnetic", "vCPU_hours": 0.63, "longest_run": "Our DFT code, RPBE single point (4 atoms, 9×9×9 k-mesh, spin-polarised, light settings): 61 s on 4 vCPUs (Intel Xeon)"}], "GGAs with dispersion forces": [{"method": "BEEF-vdW", "program": "VASP 6.6.1", "values": {"volume": 11.34, "a": 5.662}, "minus_measured": {"volume": -0.37, "a": -0.06}, "volume_above_measured_percent": -3.1, "magnetic_order": "ferrimagnetic"}, {"method": "optB86b-vdW", "program": "VASP 6.6.1", "values": {"volume": 10.9, "a": 5.586}, "minus_measured": {"volume": -0.81, "a": -0.136}, "volume_above_measured_percent": -6.9, "magnetic_order": "antiferromagnetic"}, {"method": "optB88-vdW", "program": "VASP 6.6.1", "values": {"volume": 11.1, "a": 5.62}, "minus_measured": {"volume": -0.61, "a": -0.102}, "volume_above_measured_percent": -5.2, "magnetic_order": "antiferromagnetic, undecided"}, {"method": "PBE+D3", "program": "our DFT code", "values": {"volume": 10.79, "a": 5.568}, "minus_measured": {"volume": -0.92, "a": -0.154}, "volume_above_measured_percent": -7.9, "magnetic_order": "antiferromagnetic", "vCPU_hours": 0.32, "longest_run": "Our DFT code, PBE+D3 single point (4 atoms, 9×9×9 k-mesh, spin-polarised, light settings): 49 s on 4 vCPUs (Intel Xeon)"}, {"method": "rev-vdW-DF2", "program": "VASP 6.6.1", "values": {"volume": 10.91, "a": 5.589}, "minus_measured": {"volume": -0.8, "a": -0.133}, "volume_above_measured_percent": -6.8, "magnetic_order": "antiferromagnetic"}, {"method": "revPBE+D3", "program": "our DFT code", "values": {"volume": 10.69, "a": 5.551}, "minus_measured": {"volume": -1.02, "a": -0.171}, "volume_above_measured_percent": -8.7, "magnetic_order": "antiferromagnetic", "vCPU_hours": 0.28, "longest_run": "Our DFT code, revPBE+D3 single point (4 atoms, 864 k-points, spin-polarised, light settings): 19 s on 4 vCPUs (AMD EPYC)"}, {"method": "rVV10", "program": "VASP 6.6.1", "values": {"volume": 11.18, "a": 5.634}, "minus_measured": {"volume": -0.53, "a": -0.088}, "volume_above_measured_percent": -4.5, "magnetic_order": "antiferromagnetic"}, {"method": "vdW-DF-cx", "program": "VASP 6.6.1", "values": {"volume": 10.77, "a": 5.565}, "minus_measured": {"volume": -0.94, "a": -0.157}, "volume_above_measured_percent": -8.0, "magnetic_order": "antiferromagnetic"}, {"method": "vdW-DF3-opt2", "program": "VASP 6.6.1", "values": {"volume": 10.87, "a": 5.581}, "minus_measured": {"volume": -0.84, "a": -0.141}, "volume_above_measured_percent": -7.2, "magnetic_order": "antiferromagnetic"}], "meta-GGAs": [{"method": "LAK", "program": "VASP 6.6.1", "values": {"volume": 13.89}, "minus_measured": {"volume": 2.18}, "volume_above_measured_percent": 18.7, "magnetic_order": "antiferromagnetic", "notes_on_the_results": {"notes": ["Its relaxed structure has space group I4mm."]}}, {"method": "MS2", "program": "VASP 6.6.1", "notes": ["In our tests on magnetic metals, MS2's runs in VASP on one structure settled in states up to 0.17 eV per atom apart."], "values": {"volume": 10.84, "a": 5.577}, "minus_measured": {"volume": -0.87, "a": -0.145}, "volume_above_measured_percent": -7.4, "magnetic_order": "ferromagnetic"}, {"method": "OFR2", "program": "VASP 6.6.1", "values": {"volume": 10.91, "a": 5.589}, "minus_measured": {"volume": -0.8, "a": -0.133}, "volume_above_measured_percent": -6.8, "magnetic_order": "ferrimagnetic, undecided"}, {"method": "revTPSS", "program": "VASP 6.6.1", "values": {"volume": 10.91, "a": 5.59}, "minus_measured": {"volume": -0.8, "a": -0.132}, "volume_above_measured_percent": -6.8, "magnetic_order": "ferrimagnetic, undecided"}, {"method": "r²SCAN", "program": "our DFT code", "values": {"volume": 11.24, "a": 5.645}, "minus_measured": {"volume": -0.47, "a": -0.077}, "volume_above_measured_percent": -4.0, "magnetic_order": "ferrimagnetic", "vCPU_hours": 0.77, "longest_run": "Our DFT code, r²SCAN single point (8 atoms, 512 k-points, spin-polarised, light settings): 97 s on 4 vCPUs (AMD EPYC)"}, {"method": "r²SCAN", "program": "VASP 6.6.1", "values": {"volume": 11.26, "a": 5.647}, "minus_measured": {"volume": -0.45, "a": -0.075}, "volume_above_measured_percent": -3.9, "magnetic_order": "ferrimagnetic"}, {"method": "r²SCAN", "program": "ABINIT 10.8.3", "values": {"volume": 11.28, "a": 5.652}, "minus_measured": {"volume": -0.43, "a": -0.07}, "volume_above_measured_percent": -3.6, "magnetic_order": "ferrimagnetic"}, {"method": "r²SCAN+D3", "program": "our DFT code", "values": {"volume": 11.09, "a": 5.619}, "minus_measured": {"volume": -0.62, "a": -0.103}, "volume_above_measured_percent": -5.3, "magnetic_order": "ferrimagnetic", "vCPU_hours": 0.48, "longest_run": "Our DFT code, r²SCAN+D3 single point (8 atoms, 512 k-points, spin-polarised, light settings): 1.8 min on 4 vCPUs (AMD EPYC)"}, {"method": "r²SCAN+D4", "program": "our DFT code", "values": {"volume": 11.14, "a": 5.628}, "minus_measured": {"volume": -0.57, "a": -0.094}, "volume_above_measured_percent": -4.9, "magnetic_order": "ferrimagnetic", "vCPU_hours": 0.59, "longest_run": "Our DFT code, r²SCAN+D4 single point (8 atoms, 512 k-points, spin-polarised, light settings): 2.6 min on 4 vCPUs (AMD EPYC)"}, {"method": "r²SCAN+rVV10", "program": "our DFT code", "values": {"volume": 11.15, "a": 5.629}, "minus_measured": {"volume": -0.56, "a": -0.093}, "volume_above_measured_percent": -4.8, "magnetic_order": "ferrimagnetic", "vCPU_hours": 0.49, "longest_run": "Our DFT code, r²SCAN+rVV10 single point (8 atoms, 512 k-points, spin-polarised, light settings): 68 s on 4 vCPUs (AMD EPYC)"}, {"method": "SCAN", "program": "VASP 6.6.1", "values": {"volume": 11.11, "a": 5.623}, "minus_measured": {"volume": -0.6, "a": -0.099}, "volume_above_measured_percent": -5.1, "magnetic_order": "ferrimagnetic"}], "hybrid functionals": [{"method": "B3LYP", "program": "our DFT code", "values": {"volume": 14.72, "a": 6.176}, "minus_measured": {"volume": 3.01, "a": 0.454}, "volume_above_measured_percent": 25.7, "magnetic_order": "ferrimagnetic", "vCPU_hours": 4.2, "longest_run": "Our DFT code, B3LYP relaxation (4 atoms, 8×8×8 k-mesh, spin-polarised, 6 steps): 3.8 min on 16 vCPUs (AMD EPYC)"}, {"method": "HSE06", "program": "our DFT code", "values": {"volume": 14.79, "a": 6.186}, "minus_measured": {"volume": 3.08, "a": 0.464}, "volume_above_measured_percent": 26.4, "magnetic_order": "ferrimagnetic", "vCPU_hours": 2.8, "longest_run": "Our DFT code, HSE06 relaxation (4 atoms, 8×8×8 k-mesh, spin-polarised, 8 steps): 3.6 min on 16 vCPUs (AMD EPYC)"}, {"method": "HSE06+D3", "program": "our DFT code", "values": {"volume": 14.03, "a": 6.078}, "minus_measured": {"volume": 2.32, "a": 0.356}, "volume_above_measured_percent": 19.8, "magnetic_order": "ferrimagnetic", "vCPU_hours": 2.6, "longest_run": "Our DFT code, HSE06+D3 relaxation (4 atoms, 8×8×8 k-mesh, spin-polarised, 7 steps): 5.0 min on 16 vCPUs (AMD EPYC)"}, {"method": "HSEsol", "program": "our DFT code", "values": {"volume": 14.11, "a": 6.089}, "minus_measured": {"volume": 2.4, "a": 0.367}, "volume_above_measured_percent": 20.5, "magnetic_order": "ferrimagnetic", "vCPU_hours": 2.1, "longest_run": "Our DFT code, HSEsol relaxation (4 atoms, 8×8×8 k-mesh, spin-polarised, 6 steps): 2.3 min on 16 vCPUs (AMD EPYC)"}, {"method": "PBE0", "program": "our DFT code", "values": {"volume": 14.8, "a": 6.187}, "minus_measured": {"volume": 3.09, "a": 0.465}, "volume_above_measured_percent": 26.4, "magnetic_order": "ferrimagnetic", "vCPU_hours": 4.1, "longest_run": "Our DFT code, PBE0 relaxation (4 atoms, 8×8×8 k-mesh, spin-polarised, 8 steps): 5.0 min on 16 vCPUs (AMD EPYC)"}, {"method": "r²SCAN0", "program": "our DFT code", "values": {"volume": 15.19, "a": 6.241}, "minus_measured": {"volume": 3.48, "a": 0.519}, "volume_above_measured_percent": 29.8, "magnetic_order": "ferrimagnetic", "vCPU_hours": 6.4, "longest_run": "Our DFT code, r²SCAN0 relaxation (4 atoms, 8×8×8 k-mesh, spin-polarised, 11 steps): 5.8 min on 16 vCPUs (AMD EPYC)"}, {"method": "r²SCANh", "program": "our DFT code", "values": {"volume": 13.95, "a": 6.066}, "minus_measured": {"volume": 2.24, "a": 0.344}, "volume_above_measured_percent": 19.1, "magnetic_order": "ferrimagnetic", "vCPU_hours": 3.4, "longest_run": "Our DFT code, r²SCANh relaxation (4 atoms, 8×8×8 k-mesh, spin-polarised, 9 steps): 3.3 min on 16 vCPUs (AMD EPYC)"}]}, "without_a_value": [{"methods": ["vdW-DF2 in VASP"], "why": "It gave no result. The structure did not settle into a minimum."}, {"methods": ["PBE+U in our DFT code"], "why": "Our set-up doesn't run it: PBE+U's Hubbard U and elements' energies were fitted to oxides, and don't hold in an alloy."}, {"methods": ["r²SCAN-L in VASP"], "why": "Our set-up doesn't run it."}]}